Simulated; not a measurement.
{"formula": "Sb2Te3", "space_group": "R-3m", "property": "cell", "units": {"volume": "Å³ per atom", "a": "Å", "c": "Å"}, "notes": ["The measured volume is a single paper's, mostly at room temperature, and other papers' can differ from it by 1 or 2%.", "A calculated cell leaves out zero-point and thermal expansion, unless its method names them.", "The starting structure is a measured one from the Crystallography Open Database, with 5 atoms in the primitive cell.", "A method without structure_from relaxed the crystal itself. Its time sums all of its runs on this crystal, with any search of magnetic orders. A method with structure_from starts from that ground state, whose runs its time leaves out, and so does one with relaxed_again_from, which then relaxes the crystal by its own method. Runs on elements and free atoms, which many crystals share, are mostly left out too. Machines differ, so like runs' times can differ severalfold. K-points are counted before symmetry."], "notes_on_several_methods": [{"methods": ["MACE-MPA-0 (a learned potential that was trained on PBE), at its own relaxed structure and not DFT's", "PET-MAD (a learned potential that was trained on r²SCAN), at its own relaxed structure and not DFT's", "PET-OMat (a learned potential that was trained on PBE), at its own relaxed structure and not DFT's", "PET-OMATPES (a learned potential that was trained on r²SCAN), at its own relaxed structure and not DFT's"], "note": "If its parts are held together only weakly, the volume can be far off, since the energy then changes little with the gaps between them and no potential has dispersion."}], "caution": "Some of these results are doubtful; see the notes after them.", "measured": [{"quantity": "volume", "value": 31.97, "conditions": "at 302 K", "source": "Anderson and Krause, Acta Crystallographica B, 1974; COD 9007590"}, {"quantity": "a", "value": 4.264, "conditions": "at 302 K", "source": "Anderson and Krause, Acta Crystallographica B, 1974; COD 9007590"}, {"quantity": "c", "value": 30.458, "conditions": "at 302 K", "source": "Anderson and Krause, Acta Crystallographica B, 1974; COD 9007590"}], "calculated": {"learned potentials": [{"method": "MACE-MPA-0 (a learned potential that was trained on PBE), at its own relaxed structure and not DFT's", "program": "UPET 0.3.1; MACE 0.3.16; ASE 3.30", "calculation": "a look by learned potentials", "values": {"volume": 34.14}, "minus_measured": {"volume": 2.17}, "vCPU_hours": 0.31, "longest_run": "The learned potentials MACE-MPA-0, PET-MAD, PET-OMat and PET-OMATPES, relaxation in each (10 atoms): 98 s on 4 vCPUs (AMD EPYC)", "time_is_shared_with": ["PET-MAD", "PET-OMATPES", "PET-OMat"]}, {"method": "PET-MAD (a learned potential that was trained on r²SCAN), at its own relaxed structure and not DFT's", "program": "UPET 0.3.1; MACE 0.3.16; ASE 3.30", "calculation": "a look by learned potentials", "values": {"volume": 34.07}, "minus_measured": {"volume": 2.1}, "vCPU_hours": 0.31, "longest_run": "The learned potentials MACE-MPA-0, PET-MAD, PET-OMat and PET-OMATPES, relaxation in each (10 atoms): 98 s on 4 vCPUs (AMD EPYC)", "time_is_shared_with": ["PET-OMATPES", "PET-OMat", "MACE-MPA-0"]}, {"method": "PET-OMat (a learned potential that was trained on PBE), at its own relaxed structure and not DFT's", "program": "UPET 0.3.1; MACE 0.3.16; ASE 3.30", "calculation": "a look by learned potentials", "values": {"volume": 36.25}, "minus_measured": {"volume": 4.28}, "vCPU_hours": 0.31, "longest_run": "The learned potentials MACE-MPA-0, PET-MAD, PET-OMat and PET-OMATPES, relaxation in each (10 atoms): 98 s on 4 vCPUs (AMD EPYC)", "time_is_shared_with": ["PET-MAD", "PET-OMATPES", "MACE-MPA-0"]}, {"method": "PET-OMATPES (a learned potential that was trained on r²SCAN), at its own relaxed structure and not DFT's", "program": "UPET 0.3.1; MACE 0.3.16; ASE 3.30", "calculation": "a look by learned potentials", "values": {"volume": 33.85}, "minus_measured": {"volume": 1.88}, "vCPU_hours": 0.31, "longest_run": "The learned potentials MACE-MPA-0, PET-MAD, PET-OMat and PET-OMATPES, relaxation in each (10 atoms): 98 s on 4 vCPUs (AMD EPYC)", "time_is_shared_with": ["PET-MAD", "PET-OMat", "MACE-MPA-0"]}], "the local density approximation": [{"method": "LDA", "program": "our DFT code", "values": {"volume": 30.72, "a": 4.245, "c": 29.534}, "minus_measured": {"volume": -1.25, "a": -0.019, "c": -0.924}, "volume_above_measured_percent": -3.9, "vCPU_hours": 0.26, "longest_run": "Our DFT code, LDA relaxation (5 atoms, 338 k-points, 5 steps): 47 s on 4 vCPUs (Intel Xeon)"}], "GGAs": [{"method": "AM05", "program": "VASP 6.6.1", "values": {"volume": 33.64, "a": 4.265, "c": 32.037}, "minus_measured": {"volume": 1.67, "a": 0.001, "c": 1.579}, "volume_above_measured_percent": 5.2}, {"method": "BLYP", "program": "our DFT code", "caution": "Some of these results are doubtful; see the notes after them.", "values": {"volume": 57.21}, "minus_measured": {"volume": 25.24}, "volume_above_measured_percent": 78.9, "vCPU_hours": 0.95, "longest_run": "Our DFT code, BLYP relaxation, unconverged (5 atoms, 121 k-points, 30 steps): 5.2 min on 4 vCPUs (Intel Xeon)"}, {"method": "PBE", "program": "VASP 6.6.1", "values": {"volume": 35.67, "a": 4.328, "c": 32.98}, "minus_measured": {"volume": 3.7, "a": 0.064, "c": 2.522}, "volume_above_measured_percent": 11.6}, {"method": "PBE", "program": "our DFT code", "values": {"volume": 34.42, "a": 4.333, "c": 31.762}, "minus_measured": {"volume": 2.45, "a": 0.069, "c": 1.304}, "volume_above_measured_percent": 7.7, "vCPU_hours": 0.27, "longest_run": "Our DFT code, PBE relaxation (5 atoms, 121 k-points, 11 steps): 1.8 min on 4 vCPUs (Intel Xeon)"}, {"method": "PBEsol", "program": "our DFT code", "values": {"volume": 31.5, "a": 4.269, "c": 29.93}, "minus_measured": {"volume": -0.47, "a": 0.005, "c": -0.528}, "volume_above_measured_percent": -1.5, "vCPU_hours": 0.27, "longest_run": "Our DFT code, PBEsol relaxation (5 atoms, 121 k-points, 8 steps): 38 s on 4 vCPUs (Intel Xeon)"}, {"method": "PBEsol", "program": "VASP 6.6.1", "values": {"volume": 31.51, "a": 4.274, "c": 29.872}, "minus_measured": {"volume": -0.46, "a": 0.01, "c": -0.586}, "volume_above_measured_percent": -1.4}, {"method": "revPBE", "program": "our DFT code", "caution": "Some of these results are doubtful; see the notes after them.", "values": {"volume": 46.02}, "minus_measured": {"volume": 14.05}, "volume_above_measured_percent": 43.9, "vCPU_hours": 0.54, "longest_run": "Our DFT code, revPBE relaxation (5 atoms, 121 k-points, 24 steps): 2.4 min on 4 vCPUs (Intel Xeon)"}, {"method": "RPBE", "program": "our DFT code", "caution": "Some of these results are doubtful; see the notes after them.", "values": {"volume": 42.98, "a": 4.369, "c": 39.005}, "minus_measured": {"volume": 11.01, "a": 0.105, "c": 8.547}, "volume_above_measured_percent": 34.4, "vCPU_hours": 0.45, "longest_run": "Our DFT code, RPBE relaxation (5 atoms, 121 k-points, 16 steps): 90 s on 4 vCPUs (Intel Xeon)"}], "GGAs with dispersion forces": [{"method": "BEEF-vdW", "program": "VASP 6.6.1", "values": {"volume": 36.05, "a": 4.365, "c": 32.765}, "minus_measured": {"volume": 4.08, "a": 0.101, "c": 2.307}, "volume_above_measured_percent": 12.8}, {"method": "optB86b-vdW", "program": "VASP 6.6.1", "values": {"volume": 32.6, "a": 4.312, "c": 30.369}, "minus_measured": {"volume": 0.63, "a": 0.048, "c": -0.089}, "volume_above_measured_percent": 2.0}, {"method": "optB88-vdW", "program": "VASP 6.6.1", "values": {"volume": 34.04, "a": 4.347, "c": 31.195}, "minus_measured": {"volume": 2.07, "a": 0.083, "c": 0.737}, "volume_above_measured_percent": 6.5}, {"method": "PBE+D3", "program": "our DFT code", "values": {"volume": 31.55, "a": 4.273, "c": 29.932}, "minus_measured": {"volume": -0.42, "a": 0.009, "c": -0.526}, "volume_above_measured_percent": -1.3, "vCPU_hours": 0.34, "longest_run": "Our DFT code, PBE+D3 relaxation (5 atoms, 722 k-points, 6 steps): 2.2 min on 4 vCPUs (Intel Xeon)"}, {"method": "rev-vdW-DF2", "program": "VASP 6.6.1", "values": {"volume": 32.74, "a": 4.321, "c": 30.377}, "minus_measured": {"volume": 0.77, "a": 0.057, "c": -0.081}, "volume_above_measured_percent": 2.4}, {"method": "revPBE+D3", "program": "our DFT code", "values": {"volume": 30.64, "a": 4.236, "c": 29.57}, "minus_measured": {"volume": -1.33, "a": -0.028, "c": -0.888}, "volume_above_measured_percent": -4.2, "vCPU_hours": 0.51, "longest_run": "Our DFT code, revPBE+D3 relaxation (5 atoms, 722 k-points, 5 steps): 2.7 min on 4 vCPUs (Intel Xeon)"}, {"method": "rVV10", "program": "VASP 6.6.1", "values": {"volume": 34.36, "a": 4.395, "c": 30.809}, "minus_measured": {"volume": 2.39, "a": 0.131, "c": 0.351}, "volume_above_measured_percent": 7.5}, {"method": "vdW-DF-cx", "program": "VASP 6.6.1", "values": {"volume": 31.86, "a": 4.285, "c": 30.05}, "minus_measured": {"volume": -0.11, "a": 0.021, "c": -0.408}, "volume_above_measured_percent": -0.4}, {"method": "vdW-DF2", "program": "VASP 6.6.1", "values": {"volume": 38.49, "a": 4.514, "c": 32.722}, "minus_measured": {"volume": 6.52, "a": 0.25, "c": 2.264}, "volume_above_measured_percent": 20.4}, {"method": "vdW-DF3-opt2", "program": "VASP 6.6.1", "values": {"volume": 32.53, "a": 4.315, "c": 30.261}, "minus_measured": {"volume": 0.56, "a": 0.051, "c": -0.197}, "volume_above_measured_percent": 1.7}], "meta-GGAs": [{"method": "LAK", "program": "VASP 6.6.1", "values": {"volume": 36.64, "a": 4.406, "c": 32.694}, "minus_measured": {"volume": 4.67, "a": 0.142, "c": 2.236}, "volume_above_measured_percent": 14.6}, {"method": "MS2", "program": "VASP 6.6.1", "values": {"volume": 33.05, "a": 4.265, "c": 31.461}, "minus_measured": {"volume": 1.08, "a": 0.001, "c": 1.003}, "volume_above_measured_percent": 3.4}, {"method": "OFR2", "program": "VASP 6.6.1", "values": {"volume": 32.93, "a": 4.264, "c": 31.374}, "minus_measured": {"volume": 0.96, "a": 0.0, "c": 0.916}, "volume_above_measured_percent": 3.0}, {"method": "r²SCAN", "program": "our DFT code", "values": {"volume": 34.2, "a": 4.305, "c": 31.958}, "minus_measured": {"volume": 2.23, "a": 0.041, "c": 1.5}, "volume_above_measured_percent": 7.0, "vCPU_hours": 0.51, "longest_run": "Our DFT code, r²SCAN relaxation (5 atoms, 338 k-points, 8 steps): 2.4 min on 4 vCPUs (Intel Xeon)"}, {"method": "r²SCAN", "program": "VASP 6.6.1", "values": {"volume": 34.76, "a": 4.307, "c": 32.456}, "minus_measured": {"volume": 2.79, "a": 0.043, "c": 1.998}, "volume_above_measured_percent": 8.7}, {"method": "r²SCAN", "program": "ABINIT 10.8.3", "values": {"volume": 34.66, "a": 4.307, "c": 32.358}, "minus_measured": {"volume": 2.69, "a": 0.043, "c": 1.9}, "volume_above_measured_percent": 8.4}, {"method": "r²SCAN+D3", "program": "our DFT code", "values": {"volume": 32.76, "a": 4.28, "c": 30.973}, "minus_measured": {"volume": 0.79, "a": 0.016, "c": 0.515}, "volume_above_measured_percent": 2.5, "vCPU_hours": 0.38, "longest_run": "Our DFT code, r²SCAN+D3 relaxation (5 atoms, 338 k-points, 7 steps): 1.9 min on 4 vCPUs (Intel Xeon)"}, {"method": "r²SCAN+D4", "program": "our DFT code", "values": {"volume": 33.11, "a": 4.287, "c": 31.203}, "minus_measured": {"volume": 1.14, "a": 0.023, "c": 0.745}, "volume_above_measured_percent": 3.6, "vCPU_hours": 0.39, "longest_run": "Our DFT code, r²SCAN+D4 relaxation (5 atoms, 338 k-points, 8 steps): 77 s on 4 vCPUs (Intel Xeon)"}, {"method": "r²SCAN+rVV10", "program": "our DFT code", "values": {"volume": 32.84, "a": 4.284, "c": 31}, "minus_measured": {"volume": 0.87, "a": 0.02, "c": 0.542}, "volume_above_measured_percent": 2.7, "vCPU_hours": 0.56, "longest_run": "Our DFT code, r²SCAN+rVV10 single point (5 atoms, 64 k-points, spin-polarised): 48 s on 4 vCPUs (Intel Xeon)"}, {"method": "r²SCAN-L", "program": "VASP 6.6.1", "values": {"volume": 34.67, "a": 4.308, "c": 32.368}, "minus_measured": {"volume": 2.7, "a": 0.044, "c": 1.91}, "volume_above_measured_percent": 8.5}, {"method": "SCAN", "program": "VASP 6.6.1", "values": {"volume": 33.9, "a": 4.295, "c": 31.827}, "minus_measured": {"volume": 1.93, "a": 0.031, "c": 1.369}, "volume_above_measured_percent": 6.0}, {"method": "r²SCAN+rVV10, at 300 K with vibrations", "program": "Our DFT code; the learned potential PET-OMAD; the learned potential PET-MAD; the learned potential PET-OMat", "structure_from": "r²SCAN+rVV10", "calculation": "quasi-harmonic phonons", "notes": ["Learned potentials only chose its wavevectors and screened its stability."], "values": {"volume": 33.3}, "details": {"volume": "and 32.84 without them"}, "minus_measured": {"volume": 1.33}, "vCPU_hours": 30, "longest_run": "Our DFT code, r²SCAN+rVV10 single point (20 atoms, 48 k-points): 3.6 min on 16 vCPUs (Intel Xeon)"}], "hybrid functionals": [{"method": "B3LYP", "program": "our DFT code", "caution": "Some of these results are doubtful; see the notes after them.", "values": {"volume": 48.55}, "minus_measured": {"volume": 16.58}, "volume_above_measured_percent": 51.9, "vCPU_hours": 11, "longest_run": "Our DFT code, B3LYP single point with band energies (5 atoms, 100 k-points, bands at 4 k-points): 15 min on 16 vCPUs (AMD EPYC)"}, {"method": "HSE06", "program": "our DFT code", "values": {"volume": 34.1, "a": 4.27, "c": 32.392}, "minus_measured": {"volume": 2.13, "a": 0.006, "c": 1.934}, "volume_above_measured_percent": 6.6, "vCPU_hours": 3.6, "longest_run": "Our DFT code, HSE06 single point with band energies (5 atoms, 100 k-points, bands at 5 k-points): 9.9 min on 16 vCPUs (Intel Xeon)"}, {"method": "HSE06+D3", "program": "our DFT code", "values": {"volume": 30.43, "a": 4.202, "c": 29.849}, "minus_measured": {"volume": -1.54, "a": -0.062, "c": -0.609}, "volume_above_measured_percent": -4.8, "vCPU_hours": 3.7, "longest_run": "Our DFT code, HSE06+D3 relaxation (5 atoms, 128 k-points, 7 steps): 3.6 min on 16 vCPUs (Intel Xeon)"}, {"method": "HSEsol", "program": "our DFT code", "values": {"volume": 31.75, "a": 4.244, "c": 30.526}, "minus_measured": {"volume": -0.22, "a": -0.02, "c": 0.068}, "volume_above_measured_percent": -0.7, "vCPU_hours": 5.1, "longest_run": "Our DFT code, HSEsol relaxation (5 atoms, 50 k-points, 8 steps): 7.5 min on 16 vCPUs (Intel Xeon)"}, {"method": "PBE0", "program": "our DFT code", "values": {"volume": 34.14, "a": 4.268, "c": 32.464}, "minus_measured": {"volume": 2.17, "a": 0.004, "c": 2.006}, "volume_above_measured_percent": 6.8, "vCPU_hours": 2.1, "longest_run": "Our DFT code, PBE0 single point with band energies (5 atoms, 100 k-points, bands at 5 k-points): 4.0 min on 16 vCPUs (Intel Xeon)"}, {"method": "r²SCAN0", "program": "our DFT code", "values": {"volume": 33.91, "a": 4.263, "c": 32.312}, "minus_measured": {"volume": 1.94, "a": -0.001, "c": 1.854}, "volume_above_measured_percent": 6.1, "vCPU_hours": 1.8, "longest_run": "Our DFT code, r²SCAN0 single point with band energies (5 atoms, 100 k-points, bands at 6 k-points): 2.5 min on 16 vCPUs (Intel Xeon)"}, {"method": "r²SCANh", "program": "our DFT code", "values": {"volume": 34.12, "a": 4.284, "c": 32.202}, "minus_measured": {"volume": 2.15, "a": 0.02, "c": 1.744}, "volume_above_measured_percent": 6.7, "vCPU_hours": 3.1, "longest_run": "Our DFT code, r²SCANh single point with band energies (5 atoms, 100 k-points, bands at 6 k-points): 5.3 min on 16 vCPUs (Intel Xeon)"}]}, "without_a_value": [{"methods": ["HSE06 in VASP"], "why": "It gave no result. The electrons did not reach self-consistency."}, {"methods": ["AFQMC on the volume"], "why": "It ran, and gave no value of this that we count. Its report says: Volume by AFQMC: no value, since the walk, which has no constraint, lost its mean phase in this supercell, so that its energy may be off by more than its error."}], "notes_on_the_results": {"notes_on_several_methods": [{"methods": ["BLYP", "revPBE", "RPBE", "revTPSS", "B3LYP"], "note": "Its relaxation moved far from the starting structure, so its bonding may differ from the real crystal's."}, {"methods": ["BLYP", "revPBE", "RPBE", "B3LYP"], "note": "Its layers, chains or molecules are all but unbound in this functional, so its volume probably depends on where the relaxation stopped."}]}}